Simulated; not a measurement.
{"formula": "Cu2MnAl", "space_group": "Fm-3m", "property": "cell", "units": {"volume": "Å³ per atom", "a": "Å"}, "notes": ["The measured volume is a single paper's, mostly at room temperature, and other papers' can differ from it by 1 or 2%.", "A calculated cell leaves out zero-point and thermal expansion, unless its method names them.", "The starting structure is a measured one from the Crystallography Open Database, with 4 atoms in the primitive cell.", "Each ground state has the lowest of a few collinear magnetic orders, which needn't be the real crystal's.", "A method without structure_from relaxed the crystal itself. Its time sums all of its runs on this crystal, with any search of magnetic orders. A method with structure_from starts from that ground state, whose runs its time leaves out, and so does one with relaxed_again_from, which then relaxes the crystal by its own method. Runs on elements and free atoms, which many crystals share, are mostly left out too. Machines differ, so like runs' times can differ severalfold. K-points are counted before symmetry."], "measured": [{"quantity": "volume", "value": 13.16, "conditions": "at an unlisted temperature", "source": "Wyckoff, The Structure of Crystals, second edition, 1931; COD 5910083", "remark": "Cells that old were often given in kX units, and so may be 0.2% too short."}, {"quantity": "a", "value": 5.95, "conditions": "at an unlisted temperature", "source": "Wyckoff, The Structure of Crystals, second edition, 1931; COD 5910083"}], "calculated": {"learned potentials": [{"method": "MACE-MPA-0 (a learned potential that was trained on PBE), at its own relaxed structure and not DFT's", "program": "UPET 0.3.1; MACE 0.3.16; ASE 3.30", "calculation": "a look by learned potentials", "values": {"volume": 13.12}, "minus_measured": {"volume": -0.04}, "vCPU_hours": 0.71, "longest_run": "The learned potentials MACE-MPA-0, PET-MAD, PET-OMat and PET-OMATPES, relaxation in each (40 atoms): 49 s on 4 vCPUs (Intel Xeon)", "time_is_shared_with": ["PET-OMATPES", "PET-OMat"]}, {"method": "PET-OMat (a learned potential that was trained on PBE), at its own relaxed structure and not DFT's", "program": "UPET 0.3.1; MACE 0.3.16; ASE 3.30", "calculation": "a look by learned potentials", "values": {"volume": 12.99}, "minus_measured": {"volume": -0.17}, "vCPU_hours": 0.71, "longest_run": "The learned potentials MACE-MPA-0, PET-MAD, PET-OMat and PET-OMATPES, relaxation in each (40 atoms): 49 s on 4 vCPUs (Intel Xeon)", "time_is_shared_with": ["PET-OMATPES", "MACE-MPA-0"]}, {"method": "PET-OMATPES (a learned potential that was trained on r²SCAN), at its own relaxed structure and not DFT's", "program": "UPET 0.3.1; MACE 0.3.16; ASE 3.30", "calculation": "a look by learned potentials", "values": {"volume": 12.88}, "minus_measured": {"volume": -0.28}, "vCPU_hours": 0.71, "longest_run": "The learned potentials MACE-MPA-0, PET-MAD, PET-OMat and PET-OMATPES, relaxation in each (40 atoms): 49 s on 4 vCPUs (Intel Xeon)", "time_is_shared_with": ["PET-OMat", "MACE-MPA-0"]}], "the local density approximation": [{"method": "LDA", "program": "our DFT code", "values": {"volume": 11.96, "a": 5.762}, "minus_measured": {"volume": -1.2, "a": -0.188}, "volume_above_measured_percent": -9.2, "magnetic_order": "ferromagnetic", "vCPU_hours": 0.092, "longest_run": "Our DFT code, LDA single point (16 atoms, 216 k-points, spin-polarised, light settings): 12 s on 4 vCPUs (AMD EPYC)"}], "GGAs": [{"method": "AM05", "program": "VASP 6.6.1", "values": {"volume": 12.47, "a": 5.844}, "minus_measured": {"volume": -0.69, "a": -0.106}, "volume_above_measured_percent": -5.3, "magnetic_order": "ferromagnetic"}, {"method": "BLYP", "program": "our DFT code", "values": {"volume": 13.61, "a": 6.016}, "minus_measured": {"volume": 0.45, "a": 0.066}, "volume_above_measured_percent": 3.4, "magnetic_order": "ferromagnetic", "vCPU_hours": 0.41, "longest_run": "Our DFT code, BLYP relaxation (16 atoms, 384 k-points, spin-polarised, 6 steps): 43 s on 16 vCPUs (AMD EPYC)"}, {"method": "PBE", "program": "VASP 6.6.1", "values": {"volume": 13.07, "a": 5.935}, "minus_measured": {"volume": -0.09, "a": -0.015}, "volume_above_measured_percent": -0.7, "magnetic_order": "ferromagnetic"}, {"method": "PBE", "program": "our DFT code", "values": {"volume": 13.04, "a": 5.931}, "minus_measured": {"volume": -0.12, "a": -0.019}, "volume_above_measured_percent": -1.0, "magnetic_order": "ferromagnetic", "vCPU_hours": 0.13, "longest_run": "Our DFT code, PBE single point with band energies (4 atoms, 16×16×16 k-mesh, bands at 145 k-points, spin-polarised): 12 s on 4 vCPUs (AMD EPYC)"}, {"method": "PBEsol", "program": "our DFT code", "values": {"volume": 12.46, "a": 5.842}, "minus_measured": {"volume": -0.7, "a": -0.108}, "volume_above_measured_percent": -5.4, "magnetic_order": "ferromagnetic", "vCPU_hours": 0.11, "longest_run": "Our DFT code, PBEsol single point (16 atoms, 216 k-points, spin-polarised, light settings): 14 s on 4 vCPUs (AMD EPYC)"}, {"method": "PBEsol", "program": "VASP 6.6.1", "values": {"volume": 12.48, "a": 5.845}, "minus_measured": {"volume": -0.68, "a": -0.105}, "volume_above_measured_percent": -5.2, "magnetic_order": "ferromagnetic"}, {"method": "revPBE", "program": "our DFT code", "values": {"volume": 13.37, "a": 5.981}, "minus_measured": {"volume": 0.21, "a": 0.031}, "volume_above_measured_percent": 1.6, "magnetic_order": "ferromagnetic", "vCPU_hours": 0.14, "longest_run": "Our DFT code, revPBE relaxation (8 atoms, 392 k-points, spin-polarised, 6 steps): 13 s on 4 vCPUs (AMD EPYC)"}, {"method": "RPBE", "program": "our DFT code", "values": {"volume": 13.49, "a": 5.999}, "minus_measured": {"volume": 0.33, "a": 0.049}, "volume_above_measured_percent": 2.5, "magnetic_order": "ferromagnetic", "vCPU_hours": 0.13, "longest_run": "Our DFT code, RPBE relaxation (8 atoms, 392 k-points, spin-polarised, 6 steps): 12 s on 4 vCPUs (AMD EPYC)"}], "GGAs with dispersion forces": [{"method": "BEEF-vdW", "program": "VASP 6.6.1", "values": {"volume": 13.39, "a": 5.984}, "minus_measured": {"volume": 0.23, "a": 0.034}, "volume_above_measured_percent": 1.7, "magnetic_order": "ferromagnetic"}, {"method": "optB86b-vdW", "program": "VASP 6.6.1", "values": {"volume": 12.78, "a": 5.891}, "minus_measured": {"volume": -0.38, "a": -0.059}, "volume_above_measured_percent": -2.9, "magnetic_order": "ferromagnetic"}, {"method": "optB88-vdW", "program": "VASP 6.6.1", "values": {"volume": 12.99, "a": 5.923}, "minus_measured": {"volume": -0.17, "a": -0.027}, "volume_above_measured_percent": -1.4, "magnetic_order": "ferromagnetic"}, {"method": "PBE+D3", "program": "our DFT code", "values": {"volume": 12.47, "a": 5.844}, "minus_measured": {"volume": -0.69, "a": -0.106}, "volume_above_measured_percent": -5.3, "magnetic_order": "ferromagnetic", "vCPU_hours": 0.099, "longest_run": "Our DFT code, PBE+D3 single point (16 atoms, 216 k-points, spin-polarised, light settings): 13 s on 4 vCPUs (AMD EPYC)"}, {"method": "rev-vdW-DF2", "program": "VASP 6.6.1", "values": {"volume": 12.81, "a": 5.897}, "minus_measured": {"volume": -0.35, "a": -0.053}, "volume_above_measured_percent": -2.7, "magnetic_order": "ferromagnetic"}, {"method": "revPBE+D3", "program": "our DFT code", "values": {"volume": 12.25, "a": 5.809}, "minus_measured": {"volume": -0.91, "a": -0.141}, "volume_above_measured_percent": -7.0, "magnetic_order": "ferromagnetic", "vCPU_hours": 0.13, "longest_run": "Our DFT code, revPBE+D3 relaxation (8 atoms, 392 k-points, spin-polarised, 6 steps): 11 s on 4 vCPUs (AMD EPYC)"}, {"method": "rVV10", "program": "VASP 6.6.1", "values": {"volume": 13.11, "a": 5.942}, "minus_measured": {"volume": -0.05, "a": -0.008}, "volume_above_measured_percent": -0.4, "magnetic_order": "ferromagnetic"}, {"method": "vdW-DF-cx", "program": "VASP 6.6.1", "values": {"volume": 12.63, "a": 5.869}, "minus_measured": {"volume": -0.53, "a": -0.081}, "volume_above_measured_percent": -4.0, "magnetic_order": "ferromagnetic"}, {"method": "vdW-DF2", "program": "VASP 6.6.1", "values": {"volume": 13.93, "a": 6.064}, "minus_measured": {"volume": 0.77, "a": 0.114}, "volume_above_measured_percent": 5.8, "magnetic_order": "ferromagnetic"}, {"method": "vdW-DF3-opt2", "program": "VASP 6.6.1", "values": {"volume": 12.75, "a": 5.888}, "minus_measured": {"volume": -0.41, "a": -0.062}, "volume_above_measured_percent": -3.1, "magnetic_order": "ferromagnetic"}], "meta-GGAs": [{"method": "LAK", "program": "VASP 6.6.1", "values": {"volume": 13.52, "a": 6.002}, "minus_measured": {"volume": 0.36, "a": 0.052}, "volume_above_measured_percent": 2.7, "magnetic_order": "ferromagnetic"}, {"method": "MS2", "program": "VASP 6.6.1", "notes": ["In our tests on magnetic metals, MS2's runs in VASP on one structure settled in states up to 0.17 eV per atom apart."], "values": {"volume": 12.66, "a": 5.873}, "minus_measured": {"volume": -0.5, "a": -0.077}, "volume_above_measured_percent": -3.8, "magnetic_order": "ferromagnetic"}, {"method": "revTPSS", "program": "VASP 6.6.1", "values": {"volume": 12.54, "a": 5.854}, "minus_measured": {"volume": -0.62, "a": -0.096}, "volume_above_measured_percent": -4.7, "magnetic_order": "ferromagnetic"}, {"method": "r²SCAN", "program": "our DFT code", "values": {"volume": 12.88, "a": 5.907}, "minus_measured": {"volume": -0.28, "a": -0.043}, "volume_above_measured_percent": -2.2, "magnetic_order": "ferromagnetic", "vCPU_hours": 0.43, "longest_run": "Our DFT code, r²SCAN relaxation (8 atoms, 392 k-points, spin-polarised, 5 steps): 18 s on 16 vCPUs (AMD EPYC)"}, {"method": "r²SCAN", "program": "VASP 6.6.1", "values": {"volume": 12.86, "a": 5.903}, "minus_measured": {"volume": -0.3, "a": -0.047}, "volume_above_measured_percent": -2.3, "magnetic_order": "ferromagnetic"}, {"method": "r²SCAN", "program": "ABINIT 10.8.3", "values": {"volume": 12.91, "a": 5.912}, "minus_measured": {"volume": -0.25, "a": -0.038}, "volume_above_measured_percent": -1.9, "magnetic_order": "ferromagnetic, undecided"}, {"method": "r²SCAN+D3", "program": "our DFT code", "values": {"volume": 12.63, "a": 5.868}, "minus_measured": {"volume": -0.53, "a": -0.082}, "volume_above_measured_percent": -4.1, "magnetic_order": "ferromagnetic", "vCPU_hours": 0.42, "longest_run": "Our DFT code, r²SCAN+D3 single point (8 atoms, 864 k-points, spin-polarised): 24 s on 4 vCPUs (AMD EPYC)"}, {"method": "r²SCAN+D4", "program": "our DFT code", "values": {"volume": 12.72, "a": 5.883}, "minus_measured": {"volume": -0.44, "a": -0.067}, "volume_above_measured_percent": -3.4, "magnetic_order": "ferromagnetic", "vCPU_hours": 0.49, "longest_run": "Our DFT code, r²SCAN+D4 relaxation (16 atoms, 432 k-points, spin-polarised, 5 steps): 23 s on 16 vCPUs (AMD EPYC)"}, {"method": "r²SCAN+rVV10", "program": "our DFT code", "values": {"volume": 12.75, "a": 5.887}, "minus_measured": {"volume": -0.41, "a": -0.063}, "volume_above_measured_percent": -3.2, "magnetic_order": "ferromagnetic", "vCPU_hours": 0.59, "longest_run": "Our DFT code, r²SCAN+rVV10 relaxation (4 atoms, 16×16×16 k-mesh, spin-polarised, 4 steps): 31 s on 16 vCPUs (Intel Xeon)"}, {"method": "SCAN", "program": "VASP 6.6.1", "values": {"volume": 12.63, "a": 5.869}, "minus_measured": {"volume": -0.53, "a": -0.081}, "volume_above_measured_percent": -4.0, "magnetic_order": "ferromagnetic"}], "hybrid functionals": [{"method": "B3LYP", "program": "our DFT code", "values": {"volume": 13.73, "a": 6.034}, "minus_measured": {"volume": 0.57, "a": 0.084}, "volume_above_measured_percent": 4.3, "magnetic_order": "ferromagnetic, undecided", "vCPU_hours": 9.5, "longest_run": "Our DFT code, B3LYP relaxation (8 atoms, 216 k-points, spin-polarised, 5 steps): 18 min on 16 vCPUs (AMD EPYC)"}, {"method": "HSE06", "program": "our DFT code", "values": {"volume": 13.62, "a": 6.017}, "minus_measured": {"volume": 0.46, "a": 0.067}, "volume_above_measured_percent": 3.4, "magnetic_order": "ferromagnetic, undecided", "vCPU_hours": 5.1, "longest_run": "Our DFT code, HSE06 relaxation (8 atoms, 216 k-points, spin-polarised, 5 steps): 7.4 min on 16 vCPUs (Intel Xeon)"}, {"method": "HSE06+D3", "program": "our DFT code", "values": {"volume": 12.81, "a": 5.897}, "minus_measured": {"volume": -0.35, "a": -0.053}, "volume_above_measured_percent": -2.7, "magnetic_order": "ferromagnetic, undecided", "vCPU_hours": 3.7, "longest_run": "Our DFT code, HSE06+D3 relaxation (8 atoms, 216 k-points, spin-polarised, 4 steps): 4.8 min on 16 vCPUs (AMD EPYC)"}, {"method": "HSEsol", "program": "our DFT code", "values": {"volume": 13.13, "a": 5.945}, "minus_measured": {"volume": -0.03, "a": -0.005}, "volume_above_measured_percent": -0.2, "magnetic_order": "ferromagnetic, undecided", "vCPU_hours": 3.8, "longest_run": "Our DFT code, HSEsol relaxation (8 atoms, 216 k-points, spin-polarised, 4 steps): 4.5 min on 16 vCPUs (AMD EPYC)"}, {"method": "PBE0", "program": "our DFT code", "values": {"volume": 13.58, "a": 6.011}, "minus_measured": {"volume": 0.42, "a": 0.061}, "volume_above_measured_percent": 3.1, "magnetic_order": "ferromagnetic, undecided", "vCPU_hours": 6.1, "longest_run": "Our DFT code, PBE0 relaxation (8 atoms, 216 k-points, spin-polarised, 5 steps): 9.2 min on 16 vCPUs (Intel Xeon)"}, {"method": "r²SCAN0", "program": "our DFT code", "values": {"volume": 13.49, "a": 5.999}, "minus_measured": {"volume": 0.33, "a": 0.049}, "volume_above_measured_percent": 2.5, "magnetic_order": "antiferromagnetic, undecided", "vCPU_hours": 4.6, "longest_run": "Our DFT code, r²SCAN0 relaxation (8 atoms, 216 k-points, spin-polarised, 6 steps): 6.4 min on 16 vCPUs (AMD EPYC)"}, {"method": "r²SCANh", "program": "our DFT code", "values": {"volume": 12.99, "a": 5.923}, "minus_measured": {"volume": -0.17, "a": -0.027}, "volume_above_measured_percent": -1.4, "magnetic_order": "ferromagnetic, undecided", "vCPU_hours": 3.9, "longest_run": "Our DFT code, r²SCANh relaxation (8 atoms, 216 k-points, spin-polarised, 4 steps): 4.0 min on 16 vCPUs (AMD EPYC)"}]}, "without_a_value": [{"methods": ["PBE+U in our DFT code"], "why": "Our set-up doesn't run it: PBE+U's Hubbard U and elements' energies were fitted to oxides, and don't hold in an alloy."}, {"methods": ["r²SCAN-L in VASP"], "why": "Our set-up doesn't run it."}, {"methods": ["OFR2 in VASP"], "why": "It gave no result. The electrons settled in another state when the bands were calculated."}]}